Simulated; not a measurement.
{"formula": "RuO2", "space_group": "P4_2/mnm", "property": "Sommerfeld coefficient", "units": {"Sommerfeld coefficient": "mJ/(mol K²)"}, "notes": ["A measured coefficient includes the enhancement of the electrons' mass by phonons and by spin fluctuations.", "The measured volume is a single paper's, mostly at room temperature, and other papers' can differ from it by 1 or 2%.", "A value from a ground state's bands leaves out spin–orbit coupling.", "The starting structure is a measured one from the Crystallography Open Database, with 6 atoms in the primitive cell.", "Each ground state has the lowest of a few collinear magnetic orders, which needn't be the real crystal's.", "A method without structure_from relaxed the crystal itself. Its time sums all of its runs on this crystal, with any search of magnetic orders. A method with structure_from starts from that ground state, whose runs its time leaves out, and so does one with relaxed_again_from, which then relaxes the crystal by its own method. Runs on elements and free atoms, which many crystals share, are mostly left out too. Machines differ, so like runs' times can differ severalfold. K-points are counted before symmetry."], "notes_on_several_methods": [{"methods": ["LAK's bands alone, averaged over about 0.1 eV", "r²SCAN's bands alone, averaged over about 0.1 eV", "r²SCAN+D3's bands alone, averaged over about 0.1 eV", "r²SCAN+D4's bands alone, averaged over about 0.1 eV", "r²SCAN+rVV10's bands alone, averaged over about 0.1 eV", "SCAN's bands alone, averaged over about 0.1 eV"], "note": "The ground state's runs didn't search the filling of the open d or f shell, so a state of lower energy, perhaps with a gap, may have been missed."}], "measured": [{"quantity": "Sommerfeld coefficient", "value": 5.12, "conditions": "from 1.1 to 10 K, from the heat capacity, on a single crystal", "source": "Paul et al., arXiv:2512.03108, 2025"}], "calculated": {"the local density approximation": [{"method": "LDA's bands alone, averaged over about 0.1 eV", "program": "our DFT code", "values": {"Sommerfeld coefficient": 3.98}, "minus_measured": {"Sommerfeld coefficient": -1.14}, "volume_above_measured_percent": -4.0, "magnetic_order": "none", "vCPU_hours": 0.14, "longest_run": "Our DFT code, LDA single point (12 atoms, 150 k-points, spin-polarised, light settings): 27 s on 4 vCPUs (Intel Xeon)"}], "GGAs": [{"method": "AM05's bands alone, averaged over about 0.1 eV", "program": "VASP 6.6.1", "values": {"Sommerfeld coefficient": 4.1}, "minus_measured": {"Sommerfeld coefficient": -1.02}, "volume_above_measured_percent": -1.6, "magnetic_order": "none"}, {"method": "BLYP's bands alone, averaged over about 0.1 eV", "program": "our DFT code", "values": {"Sommerfeld coefficient": 4.29}, "minus_measured": {"Sommerfeld coefficient": -0.83}, "volume_above_measured_percent": 5.4, "magnetic_order": "none", "vCPU_hours": 0.16, "longest_run": "Our DFT code, BLYP single point (12 atoms, 160 k-points, spin-polarised, light settings): 24 s on 4 vCPUs (Intel Xeon)"}, {"method": "PBE's bands alone, averaged over about 0.1 eV", "program": "VASP 6.6.1", "values": {"Sommerfeld coefficient": 4.15}, "minus_measured": {"Sommerfeld coefficient": -0.97}, "volume_above_measured_percent": 1.9, "magnetic_order": "none"}, {"method": "PBE's bands alone, averaged over about 0.1 eV", "program": "our DFT code", "values": {"Sommerfeld coefficient": 4.17}, "minus_measured": {"Sommerfeld coefficient": -0.95}, "volume_above_measured_percent": 1.8, "magnetic_order": "none", "vCPU_hours": 0.17, "longest_run": "Our DFT code, PBE single point (12 atoms, 160 k-points, spin-polarised, light settings): 30 s on 4 vCPUs (Intel Xeon)"}, {"method": "PBEsol's bands alone, averaged over about 0.1 eV", "program": "our DFT code", "values": {"Sommerfeld coefficient": 4.05}, "minus_measured": {"Sommerfeld coefficient": -1.07}, "volume_above_measured_percent": -1.7, "magnetic_order": "none", "vCPU_hours": 0.15, "longest_run": "Our DFT code, PBEsol relaxation (6 atoms, 1,408 k-points, 4 steps): 20 s on 4 vCPUs (Intel Xeon)"}, {"method": "PBEsol's bands alone, averaged over about 0.1 eV", "program": "VASP 6.6.1", "values": {"Sommerfeld coefficient": 4.05}, "minus_measured": {"Sommerfeld coefficient": -1.07}, "volume_above_measured_percent": -1.5, "magnetic_order": "none"}, {"method": "revPBE's bands alone, averaged over about 0.1 eV", "program": "our DFT code", "values": {"Sommerfeld coefficient": 4.29}, "minus_measured": {"Sommerfeld coefficient": -0.83}, "volume_above_measured_percent": 3.4, "magnetic_order": "none", "vCPU_hours": 0.18, "longest_run": "Our DFT code, revPBE single point (12 atoms, 150 k-points, spin-polarised, light settings): 38 s on 4 vCPUs (Intel Xeon)"}, {"method": "RPBE's bands alone, averaged over about 0.1 eV", "program": "our DFT code", "values": {"Sommerfeld coefficient": 4.32}, "minus_measured": {"Sommerfeld coefficient": -0.8}, "volume_above_measured_percent": 4.0, "magnetic_order": "none", "vCPU_hours": 0.16, "longest_run": "Our DFT code, RPBE single point (12 atoms, 150 k-points, spin-polarised, light settings): 44 s on 4 vCPUs (Intel Xeon)"}], "GGAs with dispersion forces": [{"method": "BEEF-vdW's bands alone, averaged over about 0.1 eV", "program": "VASP 6.6.1", "values": {"Sommerfeld coefficient": 4.23}, "minus_measured": {"Sommerfeld coefficient": -0.89}, "volume_above_measured_percent": 3.4, "magnetic_order": "none"}, {"method": "optB86b-vdW's bands alone, averaged over about 0.1 eV", "program": "VASP 6.6.1", "values": {"Sommerfeld coefficient": 4.01}, "minus_measured": {"Sommerfeld coefficient": -1.11}, "volume_above_measured_percent": 0.2, "magnetic_order": "none"}, {"method": "optB88-vdW's bands alone, averaged over about 0.1 eV", "program": "VASP 6.6.1", "values": {"Sommerfeld coefficient": 4.05}, "minus_measured": {"Sommerfeld coefficient": -1.07}, "volume_above_measured_percent": 1.5, "magnetic_order": "none"}, {"method": "PBE+D3's bands alone, averaged over about 0.1 eV", "program": "our DFT code", "values": {"Sommerfeld coefficient": 4.07}, "minus_measured": {"Sommerfeld coefficient": -1.05}, "volume_above_measured_percent": 0.4, "magnetic_order": "none", "vCPU_hours": 0.17, "longest_run": "Our DFT code, PBE+D3 single point (12 atoms, 150 k-points, spin-polarised, light settings): 35 s on 4 vCPUs (Intel Xeon)"}, {"method": "rev-vdW-DF2's bands alone, averaged over about 0.1 eV", "program": "VASP 6.6.1", "values": {"Sommerfeld coefficient": 4.02}, "minus_measured": {"Sommerfeld coefficient": -1.1}, "volume_above_measured_percent": 0.4, "magnetic_order": "none"}, {"method": "revPBE+D3's bands alone, averaged over about 0.1 eV", "program": "our DFT code", "values": {"Sommerfeld coefficient": 4.05}, "minus_measured": {"Sommerfeld coefficient": -1.07}, "volume_above_measured_percent": 0.6, "magnetic_order": "none", "vCPU_hours": 0.19, "longest_run": "Our DFT code, revPBE+D3 single point (12 atoms, 150 k-points, spin-polarised, light settings): 33 s on 4 vCPUs (Intel Xeon)"}, {"method": "rVV10's bands alone, averaged over about 0.1 eV", "program": "VASP 6.6.1", "values": {"Sommerfeld coefficient": 4.16}, "minus_measured": {"Sommerfeld coefficient": -0.96}, "volume_above_measured_percent": 4.0, "magnetic_order": "none"}, {"method": "vdW-DF-cx's bands alone, averaged over about 0.1 eV", "program": "VASP 6.6.1", "values": {"Sommerfeld coefficient": 4.02}, "minus_measured": {"Sommerfeld coefficient": -1.1}, "volume_above_measured_percent": -0.8, "magnetic_order": "none"}, {"method": "vdW-DF2's bands alone, averaged over about 0.1 eV", "program": "VASP 6.6.1", "values": {"Sommerfeld coefficient": 4.22}, "minus_measured": {"Sommerfeld coefficient": -0.9}, "volume_above_measured_percent": 8.3, "magnetic_order": "none"}, {"method": "vdW-DF3-opt2's bands alone, averaged over about 0.1 eV", "program": "VASP 6.6.1", "values": {"Sommerfeld coefficient": 4.0}, "minus_measured": {"Sommerfeld coefficient": -1.12}, "volume_above_measured_percent": 0.0, "magnetic_order": "none"}], "meta-GGAs": [{"method": "LAK's bands alone, averaged over about 0.1 eV", "program": "VASP 6.6.1", "qualified_as": {"Sommerfeld coefficient": "in its own antiferromagnetic order"}, "values": {"Sommerfeld coefficient": 2.17}, "minus_measured": {"Sommerfeld coefficient": -2.95}, "volume_above_measured_percent": 4.4, "magnetic_order": "antiferromagnetic"}, {"method": "MS2's bands alone, averaged over about 0.1 eV", "program": "VASP 6.6.1", "values": {"Sommerfeld coefficient": 2.59}, "minus_measured": {"Sommerfeld coefficient": -2.53}, "volume_above_measured_percent": -0.5, "magnetic_order": "none"}, {"method": "revTPSS's bands alone, averaged over about 0.1 eV", "program": "VASP 6.6.1", "values": {"Sommerfeld coefficient": 3.69}, "minus_measured": {"Sommerfeld coefficient": -1.43}, "volume_above_measured_percent": 0.3, "magnetic_order": "none"}, {"method": "r²SCAN's bands alone, averaged over about 0.1 eV", "program": "our DFT code", "qualified_as": {"Sommerfeld coefficient": "in its own antiferromagnetic order"}, "values": {"Sommerfeld coefficient": 2.69}, "minus_measured": {"Sommerfeld coefficient": -2.43}, "volume_above_measured_percent": 0.3, "magnetic_order": "antiferromagnetic", "vCPU_hours": 0.7, "longest_run": "Our DFT code, r²SCAN single point (12 atoms, 160 k-points, spin-polarised, light settings): 2.2 min on 4 vCPUs (Intel Xeon)"}, {"method": "r²SCAN's bands alone, averaged over about 0.1 eV", "program": "VASP 6.6.1", "qualified_as": {"Sommerfeld coefficient": "in its own antiferromagnetic order"}, "values": {"Sommerfeld coefficient": 2.6}, "minus_measured": {"Sommerfeld coefficient": -2.52}, "volume_above_measured_percent": 0.4, "magnetic_order": "antiferromagnetic"}, {"method": "r²SCAN's bands alone, averaged over about 0.1 eV", "program": "ABINIT 10.8.3", "qualified_as": {"Sommerfeld coefficient": "in its own antiferromagnetic order"}, "values": {"Sommerfeld coefficient": 2.58}, "minus_measured": {"Sommerfeld coefficient": -2.54}, "volume_above_measured_percent": 0.3, "magnetic_order": "antiferromagnetic"}, {"method": "r²SCAN+D3's bands alone, averaged over about 0.1 eV", "program": "our DFT code", "qualified_as": {"Sommerfeld coefficient": "in its own antiferromagnetic order"}, "values": {"Sommerfeld coefficient": 2.68}, "minus_measured": {"Sommerfeld coefficient": -2.44}, "volume_above_measured_percent": -0.3, "magnetic_order": "antiferromagnetic", "vCPU_hours": 0.63, "longest_run": "Our DFT code, r²SCAN+D3 single point (12 atoms, 160 k-points, spin-polarised, light settings): 58 s on 4 vCPUs (AMD EPYC)"}, {"method": "r²SCAN+D4's bands alone, averaged over about 0.1 eV", "program": "our DFT code", "qualified_as": {"Sommerfeld coefficient": "in its own antiferromagnetic order"}, "values": {"Sommerfeld coefficient": 2.68}, "minus_measured": {"Sommerfeld coefficient": -2.44}, "volume_above_measured_percent": -0.2, "magnetic_order": "antiferromagnetic", "vCPU_hours": 0.67, "longest_run": "Our DFT code, r²SCAN+D4 single point (6 atoms, 1,408 k-points, spin-polarised): 87 s on 4 vCPUs (Intel Xeon)"}, {"method": "r²SCAN+rVV10's bands alone, averaged over about 0.1 eV", "program": "our DFT code", "qualified_as": {"Sommerfeld coefficient": "in its own antiferromagnetic order"}, "values": {"Sommerfeld coefficient": 2.68}, "minus_measured": {"Sommerfeld coefficient": -2.44}, "volume_above_measured_percent": -0.4, "magnetic_order": "antiferromagnetic", "vCPU_hours": 0.88, "longest_run": "Our DFT code, r²SCAN+rVV10 single point (12 atoms, 160 k-points, spin-polarised, light settings): 2.2 min on 4 vCPUs (Intel Xeon)"}, {"method": "SCAN's bands alone, averaged over about 0.1 eV", "program": "VASP 6.6.1", "qualified_as": {"Sommerfeld coefficient": "in its own antiferromagnetic order"}, "values": {"Sommerfeld coefficient": 2.39}, "minus_measured": {"Sommerfeld coefficient": -2.73}, "volume_above_measured_percent": 0.1, "magnetic_order": "antiferromagnetic"}], "hybrid functionals": [{"method": "B3LYP's bands alone, averaged over about 0.1 eV", "program": "our DFT code", "qualified_as": {"Sommerfeld coefficient": "since those have a gap"}, "values": {"Sommerfeld coefficient": 0.0}, "minus_measured": {"Sommerfeld coefficient": -5.12}, "volume_above_measured_percent": 3.1, "magnetic_order": "antiferromagnetic", "vCPU_hours": 19, "longest_run": "Our DFT code, B3LYP single point (6 atoms, 250 k-points, spin-polarised): 18 min on 16 vCPUs (AMD EPYC)"}, {"method": "HSE06's bands alone, averaged over about 0.1 eV", "program": "our DFT code", "qualified_as": {"Sommerfeld coefficient": "since those have a gap"}, "values": {"Sommerfeld coefficient": 0.0}, "minus_measured": {"Sommerfeld coefficient": -5.12}, "volume_above_measured_percent": -0.1, "magnetic_order": "antiferromagnetic", "vCPU_hours": 15, "longest_run": "Our DFT code, HSE06 single point with band energies (6 atoms, 250 k-points, bands at 9 k-points, spin-polarised): 11 min on 16 vCPUs (AMD EPYC)"}, {"method": "HSE06's bands alone, averaged over about 0.1 eV", "program": "VASP 6.6.1", "qualified_as": {"Sommerfeld coefficient": "since those have a gap"}, "values": {"Sommerfeld coefficient": 0.0}, "minus_measured": {"Sommerfeld coefficient": -5.12}, "volume_above_measured_percent": -0.1, "magnetic_order": "antiferromagnetic"}, {"method": "HSE06+D3's bands alone, averaged over about 0.1 eV", "program": "our DFT code", "qualified_as": {"Sommerfeld coefficient": "since those have a gap"}, "values": {"Sommerfeld coefficient": 0.0}, "minus_measured": {"Sommerfeld coefficient": -5.12}, "volume_above_measured_percent": -1.5, "magnetic_order": "antiferromagnetic", "vCPU_hours": 12, "longest_run": "Our DFT code, HSE06 single point with band energies (6 atoms, 250 k-points, bands at 8 k-points, spin-polarised): 4.7 min on 16 vCPUs (Intel Xeon)"}, {"method": "HSEsol's bands alone, averaged over about 0.1 eV", "program": "our DFT code", "qualified_as": {"Sommerfeld coefficient": "since those have a gap"}, "values": {"Sommerfeld coefficient": 0.0}, "minus_measured": {"Sommerfeld coefficient": -5.12}, "volume_above_measured_percent": -2.3, "magnetic_order": "antiferromagnetic", "vCPU_hours": 16, "longest_run": "Our DFT code, HSEsol single point with band energies (6 atoms, 250 k-points, bands at 8 k-points, spin-polarised): 8.9 min on 16 vCPUs (Intel Xeon)"}, {"method": "PBE0's bands alone, averaged over about 0.1 eV", "program": "our DFT code", "qualified_as": {"Sommerfeld coefficient": "since those have a gap"}, "values": {"Sommerfeld coefficient": 0.0}, "minus_measured": {"Sommerfeld coefficient": -5.12}, "volume_above_measured_percent": -0.1, "magnetic_order": "antiferromagnetic", "vCPU_hours": 12, "longest_run": "Our DFT code, PBE0 single point (6 atoms, 250 k-points, spin-polarised): 5.6 min on 16 vCPUs (Intel Xeon)"}, {"method": "r²SCAN0's bands alone, averaged over about 0.1 eV", "program": "our DFT code", "qualified_as": {"Sommerfeld coefficient": "since those have a gap"}, "values": {"Sommerfeld coefficient": 0.0}, "minus_measured": {"Sommerfeld coefficient": -5.12}, "volume_above_measured_percent": -0.9, "magnetic_order": "antiferromagnetic", "vCPU_hours": 10, "longest_run": "Our DFT code, r²SCAN0 single point (6 atoms, 250 k-points, spin-polarised): 6.2 min on 16 vCPUs (Intel Xeon)"}, {"method": "r²SCANh's bands alone, averaged over about 0.1 eV", "program": "our DFT code", "qualified_as": {"Sommerfeld coefficient": "since those have a gap"}, "values": {"Sommerfeld coefficient": 0.0}, "minus_measured": {"Sommerfeld coefficient": -5.12}, "volume_above_measured_percent": 0.3, "magnetic_order": "antiferromagnetic", "vCPU_hours": 9.9, "longest_run": "Our DFT code, r²SCANh relaxation (6 atoms, 250 k-points, spin-polarised, 3 steps): 5.1 min on 16 vCPUs (Intel Xeon)"}]}, "without_a_value": [{"methods": ["r²SCAN-L in VASP"], "why": "Our set-up doesn't run it."}, {"methods": ["OFR2 in VASP"], "why": "Our set-up doesn't run it."}]}